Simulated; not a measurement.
{"formula": "LiCl", "space_group": "Fm-3m", "property": "permittivity and refractive index", "units": {}, "notes": ["A static permittivity can change greatly with temperature where a phonon is soft.", "An index that is measured with visible or near-infrared light lies above its long-wavelength limit, and the more so the nearer the light is to the gap.", "The starting structure is a measured one from the Crystallography Open Database, with 2 atoms in the primitive cell.", "A method without structure_from relaxed the crystal itself. Its time sums all of its runs on this crystal, with any search of magnetic orders. A method with structure_from starts from that ground state, whose runs its time leaves out, and so does one with relaxed_again_from, which then relaxes the crystal by its own method. Runs on elements and free atoms, which many crystals share, are mostly left out too. Machines differ, so like runs' times can differ severalfold. K-points are counted before symmetry."], "measured": [{"quantity": "static permittivity", "value": 11.86, "conditions": "at room temperature", "source": "quoted by Li, Journal of Physical and Chemical Reference Data, 1976"}, {"quantity": "electronic permittivity", "value": 2.78, "source": "quoted by Onishi and Fu, arXiv:2406.06783, 2024"}, {"quantity": "refractive index", "value": 1.662, "conditions": "for light of 589 nm, by the immersion method", "source": "quoted by Li, Journal of Physical and Chemical Reference Data, 1976"}], "calculated": {"the local density approximation": [{"method": "LDA", "program": "our DFT code", "structure_from": "LDA", "calculation": "the dielectric response", "qualified_as": {"refractive index": "of the electrons alone, at long wavelengths; not at the measured wavelength"}, "values": {"static permittivity": 10.4, "electronic permittivity": 3.18, "refractive index": 1.78}, "minus_measured": {"static permittivity": -1.5, "electronic permittivity": 0.4}, "vCPU_hours": 0.027, "longest_run": "Our DFT code, LDA DFPT Γ-point phonons, permittivity and Born charges with their ground state (2 atoms, 7×7×7 k-mesh, 8×8×8 k-mesh for the field's response in a reduced basis): 24 s on 4 vCPUs (Intel Xeon)"}], "GGAs": [{"method": "BLYP", "program": "our DFT code", "structure_from": "BLYP", "calculation": "the dielectric response", "qualified_as": {"refractive index": "of the electrons alone, at long wavelengths; not at the measured wavelength"}, "values": {"static permittivity": 28.1, "electronic permittivity": 2.84, "refractive index": 1.68}, "minus_measured": {"static permittivity": 16.2, "electronic permittivity": 0.06}, "vCPU_hours": 0.013, "longest_run": "Our DFT code, BLYP DFPT Γ-point phonons, permittivity and Born charges with their ground state (2 atoms, 6×6×6 k-mesh, 6×6×6 k-mesh for the field's response in a reduced basis): 12 s on 4 vCPUs (Intel Xeon)"}, {"method": "PBE", "program": "our DFT code", "structure_from": "PBE", "calculation": "the dielectric response", "qualified_as": {"refractive index": "of the electrons alone, at long wavelengths; not at the measured wavelength"}, "values": {"static permittivity": 15.5, "electronic permittivity": 2.94, "refractive index": 1.72}, "minus_measured": {"static permittivity": 3.6, "electronic permittivity": 0.16}, "vCPU_hours": 0.0033, "longest_run": "Our DFT code, PBE DFPT Γ-point phonons, permittivity and Born charges with their ground state (2 atoms, 7×7×7 k-mesh): 3 s on 4 vCPUs (Intel Xeon)"}, {"method": "PBEsol", "program": "our DFT code", "structure_from": "PBEsol", "calculation": "the dielectric response", "qualified_as": {"refractive index": "of the electrons alone, at long wavelengths; not at the measured wavelength"}, "values": {"static permittivity": 11.5, "electronic permittivity": 3.07, "refractive index": 1.75}, "minus_measured": {"static permittivity": -0.4, "electronic permittivity": 0.29}, "vCPU_hours": 0.0044, "longest_run": "Our DFT code, PBEsol DFPT Γ-point phonons, permittivity and Born charges with their ground state (2 atoms, 7×7×7 k-mesh, 8×8×8 k-mesh for the field's response in a reduced basis): 4 s on 4 vCPUs (Intel Xeon)"}, {"method": "PBEsol", "program": "our DFT code", "structure_from": "r²SCAN", "calculation": "the electrons' response", "qualified_as": {"electronic permittivity": "on the structure from r²SCAN", "refractive index": "on the structure from r²SCAN, of the electrons alone, at long wavelengths; not at the measured wavelength"}, "values": {"electronic permittivity": 3.03, "refractive index": 1.74}, "minus_measured": {"electronic permittivity": 0.25}, "vCPU_hours": 0.016, "longest_run": "Our DFT code, PBEsol DFPT permittivity and Born charges with their ground state (2 atoms, 7×7×7 k-mesh, 8×8×8 k-mesh for the field's response in a reduced basis): 13 s on 4 vCPUs (Intel Xeon)"}, {"method": "revPBE", "program": "our DFT code", "structure_from": "revPBE", "calculation": "the dielectric response", "qualified_as": {"refractive index": "of the electrons alone, at long wavelengths; not at the measured wavelength"}, "values": {"static permittivity": 20.8, "electronic permittivity": 2.83, "refractive index": 1.68}, "minus_measured": {"static permittivity": 8.9, "electronic permittivity": 0.05}, "vCPU_hours": 0.013, "longest_run": "Our DFT code, revPBE DFPT Γ-point phonons, permittivity and Born charges with their ground state (2 atoms, 6×6×6 k-mesh, 6×6×6 k-mesh for the field's response in a reduced basis): 12 s on 4 vCPUs (Intel Xeon)"}, {"method": "RPBE", "program": "our DFT code", "structure_from": "RPBE", "calculation": "the dielectric response", "qualified_as": {"refractive index": "of the electrons alone, at long wavelengths; not at the measured wavelength"}, "values": {"static permittivity": 22.8, "electronic permittivity": 2.81, "refractive index": 1.68}, "minus_measured": {"static permittivity": 10.9, "electronic permittivity": 0.03}, "vCPU_hours": 0.013, "longest_run": "Our DFT code, RPBE DFPT Γ-point phonons, permittivity and Born charges with their ground state (2 atoms, 6×6×6 k-mesh, 6×6×6 k-mesh for the field's response in a reduced basis): 12 s on 4 vCPUs (Intel Xeon)"}], "GGAs with dispersion forces": [{"method": "PBE+D3", "program": "our DFT code", "structure_from": "PBE+D3", "calculation": "the dielectric response", "qualified_as": {"refractive index": "of the electrons alone, at long wavelengths; not at the measured wavelength"}, "values": {"static permittivity": 11.1, "electronic permittivity": 3.03, "refractive index": 1.74}, "minus_measured": {"static permittivity": -0.8, "electronic permittivity": 0.25}, "vCPU_hours": 0.0056, "longest_run": "Our DFT code, PBE+D3 DFPT Γ-point phonons, permittivity and Born charges with their ground state (2 atoms, 7×7×7 k-mesh, 8×8×8 k-mesh for the field's response in a reduced basis): 5 s on 4 vCPUs (Intel Xeon)"}, {"method": "revPBE+D3", "program": "our DFT code", "structure_from": "revPBE+D3", "calculation": "the dielectric response", "qualified_as": {"refractive index": "of the electrons alone, at long wavelengths; not at the measured wavelength"}, "values": {"static permittivity": 9.9, "electronic permittivity": 3.02, "refractive index": 1.74}, "minus_measured": {"static permittivity": -1.96, "electronic permittivity": 0.24}, "vCPU_hours": 0.013, "longest_run": "Our DFT code, revPBE+D3 DFPT Γ-point phonons, permittivity and Born charges with their ground state (2 atoms, 7×7×7 k-mesh, 8×8×8 k-mesh for the field's response in a reduced basis): 12 s on 4 vCPUs (Intel Xeon)"}], "meta-GGAs": [{"method": "r²SCAN", "program": "our DFT code", "structure_from": "r²SCAN", "calculation": "the dielectric response", "qualified_as": {"refractive index": "of the electrons alone, at long wavelengths; not at the measured wavelength"}, "values": {"static permittivity": 12.3, "electronic permittivity": 2.83, "refractive index": 1.68}, "minus_measured": {"static permittivity": 0.4, "electronic permittivity": 0.05}, "vCPU_hours": 0.01, "longest_run": "Our DFT code, r²SCAN DFPT Γ-point phonons, permittivity and Born charges with their ground state (2 atoms, 7×7×7 k-mesh): 9 s on 4 vCPUs (Intel Xeon)"}, {"method": "r²SCAN", "program": "VASP 6.6.1", "structure_from": "r²SCAN", "calculation": "the dielectric response", "qualified_as": {"refractive index": "of the electrons alone, at long wavelengths; not at the measured wavelength"}, "notes": ["VASP calculated the response to a field from finite fields, and the vibrations at Γ from displacements in r²SCAN, for the crystal as our DFT code relaxed it."], "values": {"static permittivity": 12.0, "electronic permittivity": 2.82, "refractive index": 1.68}, "minus_measured": {"static permittivity": 0.1, "electronic permittivity": 0.04}}, {"method": "r²SCAN", "program": "our DFT code", "structure_from": "r²SCAN+rVV10", "calculation": "the dielectric response", "qualified_as": {"refractive index": "of the electrons alone, at long wavelengths; not at the measured wavelength"}, "values": {"electronic permittivity": 2.85, "refractive index": 1.69}, "minus_measured": {"electronic permittivity": 0.07}, "vCPU_hours": 0.024, "longest_run": "Our DFT code, r²SCAN+rVV10 finite-difference Γ-point phonons with their ground state (2 atoms, 7×7×7 k-mesh): 16 s on 4 vCPUs (Intel Xeon)", "time_is_shared_with": ["r²SCAN+rVV10"]}, {"method": "r²SCAN", "program": "our DFT code", "structure_from": "r²SCAN+D4", "calculation": "the dielectric response", "qualified_as": {"refractive index": "of the electrons alone, at long wavelengths; not at the measured wavelength"}, "values": {"electronic permittivity": 2.84, "refractive index": 1.69}, "minus_measured": {"electronic permittivity": 0.06}, "vCPU_hours": 0.024, "longest_run": "Our DFT code, r²SCAN+D4 finite-difference Γ-point phonons with their ground state (2 atoms, 7×7×7 k-mesh): 17 s on 4 vCPUs (Intel Xeon)", "time_is_shared_with": ["r²SCAN+D4"]}, {"method": "r²SCAN with independent particles and r²SCAN's gap", "program": "our DFT code", "structure_from": "r²SCAN", "calculation": "an absorption spectrum", "values": {"electronic permittivity": 3.02}, "minus_measured": {"electronic permittivity": 0.24}, "vCPU_hours": 0.011, "longest_run": "Our DFT code, r²SCAN single point with independent-particle optics (2 atoms, 8×8×8 k-mesh, 9 empty bands): 6 s on 4 vCPUs (Intel Xeon)", "time_is_shared_with": ["r²SCAN with independent particles and r²SCAN's gap, at 589 nm", "r²SCAN with independent particles and r²SCAN's gap, at long wavelengths"]}, {"method": "r²SCAN with independent particles and r²SCAN's gap, at 589 nm", "program": "our DFT code", "structure_from": "r²SCAN", "calculation": "an absorption spectrum", "values": {"refractive index": 1.76}, "minus_measured": {"refractive index": 0.1}, "vCPU_hours": 0.011, "longest_run": "Our DFT code, r²SCAN single point with independent-particle optics (2 atoms, 8×8×8 k-mesh, 9 empty bands): 6 s on 4 vCPUs (Intel Xeon)", "time_is_shared_with": ["r²SCAN with independent particles and r²SCAN's gap", "r²SCAN with independent particles and r²SCAN's gap, at long wavelengths"]}, {"method": "r²SCAN with independent particles and r²SCAN's gap, at long wavelengths", "program": "our DFT code", "structure_from": "r²SCAN", "calculation": "an absorption spectrum", "qualified_as": {"refractive index": "not at the measured wavelength"}, "values": {"refractive index": 1.74}, "vCPU_hours": 0.011, "longest_run": "Our DFT code, r²SCAN single point with independent-particle optics (2 atoms, 8×8×8 k-mesh, 9 empty bands): 6 s on 4 vCPUs (Intel Xeon)", "time_is_shared_with": ["r²SCAN with independent particles and r²SCAN's gap", "r²SCAN with independent particles and r²SCAN's gap, at 589 nm"]}, {"method": "r²SCAN+D3", "program": "our DFT code", "structure_from": "r²SCAN+D3", "calculation": "the dielectric response", "qualified_as": {"refractive index": "of the electrons alone, at long wavelengths; not at the measured wavelength"}, "values": {"static permittivity": 10.7, "electronic permittivity": 2.87, "refractive index": 1.69}, "minus_measured": {"static permittivity": -1.2, "electronic permittivity": 0.09}, "vCPU_hours": 0.0033, "longest_run": "Our DFT code, r²SCAN+D3 DFPT Γ-point phonons, permittivity and Born charges with their ground state (2 atoms, 7×7×7 k-mesh): 3 s on 4 vCPUs (Intel Xeon)"}, {"method": "r²SCAN+D4", "program": "our DFT code", "structure_from": "r²SCAN+D4", "calculation": "the dielectric response", "values": {"static permittivity": 11.6}, "minus_measured": {"static permittivity": -0.3}, "vCPU_hours": 0.024, "longest_run": "Our DFT code, r²SCAN+D4 finite-difference Γ-point phonons with their ground state (2 atoms, 7×7×7 k-mesh): 17 s on 4 vCPUs (Intel Xeon)", "time_is_shared_with": ["r²SCAN"]}, {"method": "r²SCAN+rVV10", "program": "our DFT code", "structure_from": "r²SCAN+rVV10", "calculation": "the dielectric response", "values": {"static permittivity": 11.0}, "minus_measured": {"static permittivity": -0.9}, "vCPU_hours": 0.024, "longest_run": "Our DFT code, r²SCAN+rVV10 finite-difference Γ-point phonons with their ground state (2 atoms, 7×7×7 k-mesh): 16 s on 4 vCPUs (Intel Xeon)", "time_is_shared_with": ["r²SCAN"]}], "hybrid functionals": [{"method": "B3LYP", "program": "our DFT code", "structure_from": "B3LYP", "calculation": "the dielectric response", "qualified_as": {"refractive index": "of the electrons alone, at long wavelengths; not at the measured wavelength"}, "values": {"static permittivity": 22.3, "electronic permittivity": 2.76, "refractive index": 1.66}, "minus_measured": {"static permittivity": 10.4, "electronic permittivity": -0.02}, "vCPU_hours": 0.26, "longest_run": "Our DFT code, B3LYP DFPT Γ-point phonons with their ground state (2 atoms, 7×7×7 k-mesh): 42 s on 16 vCPUs (Intel Xeon)"}, {"method": "HSE06", "program": "our DFT code", "structure_from": "HSE06", "calculation": "the dielectric response", "qualified_as": {"refractive index": "of the electrons alone, at long wavelengths; not at the measured wavelength"}, "values": {"static permittivity": 14.5, "electronic permittivity": 2.83, "refractive index": 1.68}, "minus_measured": {"static permittivity": 2.6, "electronic permittivity": 0.05}, "vCPU_hours": 0.25, "longest_run": "Our DFT code, HSE06 DFPT permittivity and Born charges with their ground state (2 atoms, 4×4×4 k-mesh, 4×4×4 k-mesh for the field's response in a reduced basis, 4×4×4 k-mesh for the exact exchange in that response): 42 s on 16 vCPUs (Intel Xeon)"}, {"method": "HSE06", "program": "our DFT code", "structure_from": "r²SCAN", "calculation": "the electrons' response", "qualified_as": {"electronic permittivity": "on the structure from r²SCAN", "refractive index": "on the structure from r²SCAN, of the electrons alone, at long wavelengths; not at the measured wavelength"}, "values": {"electronic permittivity": 2.83, "refractive index": 1.68}, "minus_measured": {"electronic permittivity": 0.05}, "vCPU_hours": 0.2, "longest_run": "Our DFT code, HSE06 DFPT permittivity and Born charges with their ground state (2 atoms, 4×4×4 k-mesh, 4×4×4 k-mesh for the field's response in a reduced basis, 4×4×4 k-mesh for the exact exchange in that response): 42 s on 16 vCPUs (Intel Xeon)"}, {"method": "HSE06+D3", "program": "our DFT code", "structure_from": "HSE06+D3", "calculation": "the dielectric response", "qualified_as": {"refractive index": "of the electrons alone, at long wavelengths; not at the measured wavelength"}, "values": {"static permittivity": 10.4, "electronic permittivity": 2.92, "refractive index": 1.71}, "minus_measured": {"static permittivity": -1.5, "electronic permittivity": 0.14}, "vCPU_hours": 0.28, "longest_run": "Our DFT code, HSE06 DFPT permittivity and Born charges with their ground state (2 atoms, 4×4×4 k-mesh, 4×4×4 k-mesh for the field's response in a reduced basis, 4×4×4 k-mesh for the exact exchange in that response): 51 s on 16 vCPUs (Intel Xeon)"}, {"method": "HSEsol", "program": "our DFT code", "structure_from": "HSEsol", "calculation": "the dielectric response", "qualified_as": {"refractive index": "of the electrons alone, at long wavelengths; not at the measured wavelength"}, "values": {"static permittivity": 11.6, "electronic permittivity": 2.91, "refractive index": 1.71}, "minus_measured": {"static permittivity": -0.3, "electronic permittivity": 0.13}, "vCPU_hours": 0.45, "longest_run": "Our DFT code, HSEsol DFPT Γ-point phonons with their ground state (2 atoms, 7×7×7 k-mesh): 85 s on 16 vCPUs (Intel Xeon)"}, {"method": "PBE0", "program": "our DFT code", "structure_from": "PBE0", "calculation": "the dielectric response", "qualified_as": {"refractive index": "of the electrons alone, at long wavelengths; not at the measured wavelength"}, "values": {"static permittivity": 14.2, "electronic permittivity": 2.83, "refractive index": 1.68}, "minus_measured": {"static permittivity": 2.3, "electronic permittivity": 0.05}, "vCPU_hours": 0.16, "longest_run": "Our DFT code, PBE0 DFPT Γ-point phonons with their ground state (2 atoms, 7×7×7 k-mesh): 13 s on 16 vCPUs (Intel Xeon)"}, {"method": "r²SCAN with independent particles and HSE06's gap", "program": "our DFT code", "structure_from": "r²SCAN", "calculation": "an absorption spectrum", "values": {"electronic permittivity": 2.93}, "minus_measured": {"electronic permittivity": 0.15}, "vCPU_hours": 0.1, "longest_run": "Our DFT code, HSE06 single point with band energies (2 atoms, 5×5×5 k-mesh, bands at 2 k-points): 22 s on 16 vCPUs (Intel Xeon)", "time_is_shared_with": ["r²SCAN with independent particles and HSE06's gap, at 589 nm", "r²SCAN with independent particles and HSE06's gap, at long wavelengths"]}, {"method": "r²SCAN with independent particles and HSE06's gap, at 589 nm", "program": "our DFT code", "structure_from": "r²SCAN", "calculation": "an absorption spectrum", "values": {"refractive index": 1.73}, "minus_measured": {"refractive index": 0.07}, "vCPU_hours": 0.1, "longest_run": "Our DFT code, HSE06 single point with band energies (2 atoms, 5×5×5 k-mesh, bands at 2 k-points): 22 s on 16 vCPUs (Intel Xeon)", "time_is_shared_with": ["r²SCAN with independent particles and HSE06's gap", "r²SCAN with independent particles and HSE06's gap, at long wavelengths"]}, {"method": "r²SCAN with independent particles and HSE06's gap, at long wavelengths", "program": "our DFT code", "structure_from": "r²SCAN", "calculation": "an absorption spectrum", "qualified_as": {"refractive index": "not at the measured wavelength"}, "values": {"refractive index": 1.71}, "vCPU_hours": 0.1, "longest_run": "Our DFT code, HSE06 single point with band energies (2 atoms, 5×5×5 k-mesh, bands at 2 k-points): 22 s on 16 vCPUs (Intel Xeon)", "time_is_shared_with": ["r²SCAN with independent particles and HSE06's gap", "r²SCAN with independent particles and HSE06's gap, at 589 nm"]}, {"method": "r²SCAN0", "program": "our DFT code", "structure_from": "r²SCAN0", "calculation": "the dielectric response", "qualified_as": {"refractive index": "of the electrons alone, at long wavelengths; not at the measured wavelength"}, "values": {"static permittivity": 12.1, "electronic permittivity": 2.76, "refractive index": 1.66}, "minus_measured": {"static permittivity": 0.2, "electronic permittivity": -0.02}, "vCPU_hours": 0.62, "longest_run": "Our DFT code, r²SCAN0 DFPT Γ-point phonons with their ground state (2 atoms, 7×7×7 k-mesh): 1.9 min on 16 vCPUs (Intel Xeon)"}, {"method": "r²SCANh", "program": "our DFT code", "structure_from": "r²SCANh", "calculation": "the dielectric response", "qualified_as": {"refractive index": "of the electrons alone, at long wavelengths; not at the measured wavelength"}, "values": {"static permittivity": 12.3, "electronic permittivity": 2.8, "refractive index": 1.67}, "minus_measured": {"static permittivity": 0.4, "electronic permittivity": 0.02}, "vCPU_hours": 0.18, "longest_run": "Our DFT code, r²SCANh single point (2 atoms, 4×4×4 k-mesh): 16 s on 16 vCPUs (Intel Xeon)"}], "GW and the Bethe–Salpeter equation": [{"method": "r²SCAN with independent particles and G₀W₀'s gap", "program": "our DFT code", "structure_from": "r²SCAN", "calculation": "an absorption spectrum", "values": {"electronic permittivity": 2.68}, "minus_measured": {"electronic permittivity": -0.1}, "vCPU_hours": 0.12, "longest_run": "Our DFT code, G₀W₀@r²SCAN quasiparticle energies with their ground state (2 atoms, 16 k-points, 1,120 bands, 600 eV screening cutoff): 60 s on 4 vCPUs (Intel Xeon)", "time_is_shared_with": ["r²SCAN with independent particles and G₀W₀'s gap, at 589 nm", "r²SCAN with independent particles and G₀W₀'s gap, at long wavelengths"]}, {"method": "r²SCAN with independent particles and G₀W₀'s gap, at 589 nm", "program": "our DFT code", "structure_from": "r²SCAN", "calculation": "an absorption spectrum", "notes": ["A shift to G₀W₀'s gap, with no excitons to draw the absorption back down, tends to make the index and its dispersion too low, most where the gap is wide."], "values": {"refractive index": 1.65}, "minus_measured": {"refractive index": -0.01}, "vCPU_hours": 0.12, "longest_run": "Our DFT code, G₀W₀@r²SCAN quasiparticle energies with their ground state (2 atoms, 16 k-points, 1,120 bands, 600 eV screening cutoff): 60 s on 4 vCPUs (Intel Xeon)", "time_is_shared_with": ["r²SCAN with independent particles and G₀W₀'s gap", "r²SCAN with independent particles and G₀W₀'s gap, at long wavelengths"]}, {"method": "r²SCAN with independent particles and G₀W₀'s gap, at long wavelengths", "program": "our DFT code", "structure_from": "r²SCAN", "calculation": "an absorption spectrum", "qualified_as": {"refractive index": "not at the measured wavelength"}, "notes": ["A shift to G₀W₀'s gap, with no excitons to draw the absorption back down, tends to make the index and its dispersion too low, most where the gap is wide."], "values": {"refractive index": 1.64}, "vCPU_hours": 0.12, "longest_run": "Our DFT code, G₀W₀@r²SCAN quasiparticle energies with their ground state (2 atoms, 16 k-points, 1,120 bands, 600 eV screening cutoff): 60 s on 4 vCPUs (Intel Xeon)", "time_is_shared_with": ["r²SCAN with independent particles and G₀W₀'s gap", "r²SCAN with independent particles and G₀W₀'s gap, at 589 nm"]}]}}